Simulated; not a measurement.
{"formula": "YbAs", "space_group": "Fm-3m", "property": "Sommerfeld coefficient", "units": {"Sommerfeld coefficient": "mJ/(mol K²)"}, "notes": ["A measured coefficient includes the enhancement of the electrons' mass by phonons and by spin fluctuations.", "The measured volume is a single paper's, mostly at room temperature, and other papers' can differ from it by 1 or 2%.", "A value from a ground state's bands leaves out spin–orbit coupling.", "The starting structure is a measured one from the Crystallography Open Database, with 2 atoms in the primitive cell.", "Each ground state has the lowest of a few collinear magnetic orders, which needn't be the real crystal's.", "A method without structure_from relaxed the crystal itself. Its time sums all of its runs on this crystal, with any search of magnetic orders. A method with structure_from starts from that ground state, whose runs its time leaves out, and so does one with relaxed_again_from, which then relaxes the crystal by its own method. Runs on elements and free atoms, which many crystals share, are mostly left out too. Machines differ, so like runs' times can differ severalfold. K-points are counted before symmetry."], "measured": [{"quantity": "Sommerfeld coefficient", "value": 270, "conditions": "from the specific heat", "source": "quoted by Tateiwa et al., arXiv:cond-mat/0107085, 2001"}], "calculated": {"the local density approximation": [{"method": "LDA's bands alone, averaged over about 0.1 eV", "program": "our DFT code", "values": {"Sommerfeld coefficient": 6.7}, "minus_measured": {"Sommerfeld coefficient": -263.3}, "volume_above_measured_percent": -3.9, "magnetic_order": "none", "vCPU_hours": 0.081, "longest_run": "Our DFT code, LDA single point (4 atoms, 864 k-points, spin-polarised, light settings): 26 s on 4 vCPUs (AMD EPYC)"}], "GGAs": [{"method": "AM05's bands alone, averaged over about 0.1 eV", "program": "VASP 6.6.1", "values": {"Sommerfeld coefficient": 7.3}, "minus_measured": {"Sommerfeld coefficient": -262.7}, "volume_above_measured_percent": 0.2, "magnetic_order": "none"}, {"method": "BLYP's bands alone, averaged over about 0.1 eV", "program": "our DFT code", "values": {"Sommerfeld coefficient": 7.7}, "minus_measured": {"Sommerfeld coefficient": -262.3}, "volume_above_measured_percent": 12.4, "magnetic_order": "none", "vCPU_hours": 0.054, "longest_run": "Our DFT code, BLYP relaxation (2 atoms, 16×16×16 k-mesh, 4 steps): 9 s on 4 vCPUs (AMD EPYC)"}, {"method": "PBE's bands alone, averaged over about 0.1 eV", "program": "VASP 6.6.1", "values": {"Sommerfeld coefficient": 7.8}, "minus_measured": {"Sommerfeld coefficient": -262.2}, "volume_above_measured_percent": 6.0, "magnetic_order": "none"}, {"method": "PBE's bands alone, averaged over about 0.1 eV", "program": "our DFT code", "values": {"Sommerfeld coefficient": 7.5}, "minus_measured": {"Sommerfeld coefficient": -262.5}, "volume_above_measured_percent": 5.8, "magnetic_order": "none", "vCPU_hours": 0.076, "longest_run": "Our DFT code, PBE relaxation (2 atoms, 12×12×12 k-mesh, 5 steps): 19 s on 4 vCPUs (Intel Xeon)"}, {"method": "PBEsol's bands alone, averaged over about 0.1 eV", "program": "our DFT code", "values": {"Sommerfeld coefficient": 7.2}, "minus_measured": {"Sommerfeld coefficient": -262.8}, "volume_above_measured_percent": -0.1, "magnetic_order": "none", "vCPU_hours": 0.094, "longest_run": "Our DFT code, PBEsol single point (4 atoms, 864 k-points, spin-polarised, light settings): 33 s on 4 vCPUs (AMD EPYC)"}, {"method": "PBEsol's bands alone, averaged over about 0.1 eV", "program": "VASP 6.6.1", "values": {"Sommerfeld coefficient": 7.4}, "minus_measured": {"Sommerfeld coefficient": -262.6}, "volume_above_measured_percent": -0.1, "magnetic_order": "none"}, {"method": "revPBE's bands alone, averaged over about 0.1 eV", "program": "our DFT code", "values": {"Sommerfeld coefficient": 7.8}, "minus_measured": {"Sommerfeld coefficient": -262.2}, "volume_above_measured_percent": 8.9, "magnetic_order": "none", "vCPU_hours": 0.049, "longest_run": "Our DFT code, revPBE relaxation (2 atoms, 16×16×16 k-mesh, 3 steps): 8 s on 4 vCPUs (AMD EPYC)"}, {"method": "RPBE's bands alone, averaged over about 0.1 eV", "program": "our DFT code", "values": {"Sommerfeld coefficient": 7.8}, "minus_measured": {"Sommerfeld coefficient": -262.2}, "volume_above_measured_percent": 10.1, "magnetic_order": "none", "vCPU_hours": 0.048, "longest_run": "Our DFT code, RPBE relaxation (2 atoms, 12×12×12 k-mesh, 5 steps): 7 s on 4 vCPUs (AMD EPYC)"}], "GGAs with dispersion forces": [{"method": "BEEF-vdW's bands alone, averaged over about 0.1 eV", "program": "VASP 6.6.1", "values": {"Sommerfeld coefficient": 7.4}, "minus_measured": {"Sommerfeld coefficient": -262.6}, "volume_above_measured_percent": 9.7, "magnetic_order": "none"}, {"method": "optB86b-vdW's bands alone, averaged over about 0.1 eV", "program": "VASP 6.6.1", "values": {"Sommerfeld coefficient": 7.4}, "minus_measured": {"Sommerfeld coefficient": -262.6}, "volume_above_measured_percent": 2.6, "magnetic_order": "none"}, {"method": "optB88-vdW's bands alone, averaged over about 0.1 eV", "program": "VASP 6.6.1", "values": {"Sommerfeld coefficient": 7.5}, "minus_measured": {"Sommerfeld coefficient": -262.5}, "volume_above_measured_percent": 4.8, "magnetic_order": "none"}, {"method": "PBE+D3's bands alone, averaged over about 0.1 eV", "program": "our DFT code", "values": {"Sommerfeld coefficient": 7.2}, "minus_measured": {"Sommerfeld coefficient": -262.8}, "volume_above_measured_percent": 0.8, "magnetic_order": "none", "vCPU_hours": 0.18, "longest_run": "Our DFT code, PBE+D3 single point (4 atoms, 864 k-points, spin-polarised, light settings): 1.7 min on 4 vCPUs (Intel Xeon)"}, {"method": "rev-vdW-DF2's bands alone, averaged over about 0.1 eV", "program": "VASP 6.6.1", "values": {"Sommerfeld coefficient": 7.4}, "minus_measured": {"Sommerfeld coefficient": -262.6}, "volume_above_measured_percent": 3.3, "magnetic_order": "none"}, {"method": "revPBE+D3's bands alone, averaged over about 0.1 eV", "program": "our DFT code", "values": {"Sommerfeld coefficient": 7.1}, "minus_measured": {"Sommerfeld coefficient": -262.9}, "volume_above_measured_percent": -0.7, "magnetic_order": "none", "vCPU_hours": 0.091, "longest_run": "Our DFT code, revPBE+D3 single point (4 atoms, 864 k-points, spin-polarised, light settings): 25 s on 4 vCPUs (AMD EPYC)"}, {"method": "rVV10's bands alone, averaged over about 0.1 eV", "program": "VASP 6.6.1", "values": {"Sommerfeld coefficient": 7.9}, "minus_measured": {"Sommerfeld coefficient": -262.1}, "volume_above_measured_percent": 7.1, "magnetic_order": "none"}, {"method": "vdW-DF-cx's bands alone, averaged over about 0.1 eV", "program": "VASP 6.6.1", "values": {"Sommerfeld coefficient": 7.3}, "minus_measured": {"Sommerfeld coefficient": -262.7}, "volume_above_measured_percent": 1.0, "magnetic_order": "none"}, {"method": "vdW-DF2's bands alone, averaged over about 0.1 eV", "program": "VASP 6.6.1", "values": {"Sommerfeld coefficient": 8.1}, "minus_measured": {"Sommerfeld coefficient": -261.9}, "volume_above_measured_percent": 15.9, "magnetic_order": "none"}, {"method": "vdW-DF3-opt2's bands alone, averaged over about 0.1 eV", "program": "VASP 6.6.1", "values": {"Sommerfeld coefficient": 7.4}, "minus_measured": {"Sommerfeld coefficient": -262.6}, "volume_above_measured_percent": 2.7, "magnetic_order": "none"}], "meta-GGAs": [{"method": "OFR2's bands alone, averaged over about 0.1 eV", "program": "VASP 6.6.1", "values": {"Sommerfeld coefficient": 7.6}, "minus_measured": {"Sommerfeld coefficient": -262.4}, "volume_above_measured_percent": 0.8, "magnetic_order": "none"}, {"method": "revTPSS's bands alone, averaged over about 0.1 eV", "program": "VASP 6.6.1", "values": {"Sommerfeld coefficient": 8.3}, "minus_measured": {"Sommerfeld coefficient": -261.7}, "volume_above_measured_percent": 1.3, "magnetic_order": "none"}, {"method": "r²SCAN's bands alone, averaged over about 0.1 eV", "program": "our DFT code", "qualified_as": {"Sommerfeld coefficient": "in its own antiferromagnetic order"}, "values": {"Sommerfeld coefficient": 10.7}, "minus_measured": {"Sommerfeld coefficient": -259.3}, "volume_above_measured_percent": 4.2, "magnetic_order": "antiferromagnetic", "vCPU_hours": 1.1, "longest_run": "Our DFT code, r²SCAN single point with density of states (4 atoms, 1,372 k-points, spin-polarised): 4.0 min on 4 vCPUs (AMD EPYC)"}, {"method": "r²SCAN's bands alone, averaged over about 0.1 eV", "program": "VASP 6.6.1", "qualified_as": {"Sommerfeld coefficient": "in its own antiferromagnetic order"}, "values": {"Sommerfeld coefficient": 9.7}, "minus_measured": {"Sommerfeld coefficient": -260.3}, "volume_above_measured_percent": 4.2, "magnetic_order": "antiferromagnetic"}, {"method": "r²SCAN+D3's bands alone, averaged over about 0.1 eV", "program": "our DFT code", "qualified_as": {"Sommerfeld coefficient": "in its own antiferromagnetic order"}, "values": {"Sommerfeld coefficient": 10.6}, "minus_measured": {"Sommerfeld coefficient": -259.4}, "volume_above_measured_percent": 2.1, "magnetic_order": "antiferromagnetic", "vCPU_hours": 1.0, "longest_run": "Our DFT code, r²SCAN+D3 relaxation (4 atoms, 2,048 k-points, spin-polarised, 4 steps): 2.0 min on 16 vCPUs (AMD EPYC)"}, {"method": "r²SCAN+D4's bands alone, averaged over about 0.1 eV", "program": "our DFT code", "qualified_as": {"Sommerfeld coefficient": "in its own antiferromagnetic order"}, "values": {"Sommerfeld coefficient": 10.6}, "minus_measured": {"Sommerfeld coefficient": -259.4}, "volume_above_measured_percent": 3.1, "magnetic_order": "antiferromagnetic", "vCPU_hours": 1.6, "longest_run": "Our DFT code, r²SCAN+D4 single point with band energies (4 atoms, 2,048 k-points, bands at 205 k-points, spin-polarised): 2.3 min on 16 vCPUs (AMD EPYC)"}, {"method": "r²SCAN+rVV10's bands alone, averaged over about 0.1 eV", "program": "our DFT code", "qualified_as": {"Sommerfeld coefficient": "in its own antiferromagnetic order"}, "values": {"Sommerfeld coefficient": 10.7}, "minus_measured": {"Sommerfeld coefficient": -259.3}, "volume_above_measured_percent": 2.5, "magnetic_order": "antiferromagnetic", "vCPU_hours": 0.91, "longest_run": "Our DFT code, r²SCAN+rVV10 single point (4 atoms, 864 k-points, spin-polarised, light settings): 68 s on 4 vCPUs (AMD EPYC)"}, {"method": "r²SCAN-L's bands alone, averaged over about 0.1 eV", "program": "VASP 6.6.1", "values": {"Sommerfeld coefficient": 7.9}, "minus_measured": {"Sommerfeld coefficient": -262.1}, "volume_above_measured_percent": 5.3, "magnetic_order": "none"}, {"method": "SCAN's bands alone, averaged over about 0.1 eV", "program": "VASP 6.6.1", "values": {"Sommerfeld coefficient": 7.3}, "minus_measured": {"Sommerfeld coefficient": -262.7}, "volume_above_measured_percent": 2.2, "magnetic_order": "none"}]}, "without_a_value": [{"methods": ["LAK in VASP", "MS2 in VASP"], "why": "It gave no result. The electrons settled in another state when the bands were calculated."}, {"methods": ["DFT+DMFT", "DFT+DMFT (bands: pbesol)"], "why": "Our set-up doesn't run it: DMFT needs a d element from Ti to Cu, from Nb to Ag or from Ta to Au."}, {"methods": ["DMFT on the frontier bands"], "why": "Our set-up doesn't run it: DMFT on the frontier bands needs a 3d element from Ti to Cu, or a 4d one from Nb to Ag. It lacks the spin–orbit coupling that splits a 5d element's narrow bands."}]}